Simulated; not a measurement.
{"formula": "Li2SiO3", "space_group": "Cmc2_1", "property": "cell", "units": {"volume": "Å³ per atom", "a": "Å", "b": "Å", "c": "Å"}, "notes": ["The measured volume is a single paper's, mostly at room temperature, and other papers' can differ from it by 1 or 2%.", "A calculated cell leaves out zero-point and thermal expansion, unless its method names them.", "The starting structure is a measured one from the Crystallography Open Database, with 12 atoms in the primitive cell.", "A method without structure_from relaxed the crystal itself. Its time sums all of its runs on this crystal, with any search of magnetic orders. A method with structure_from starts from that ground state, whose runs its time leaves out, and so does one with relaxed_again_from, which then relaxes the crystal by its own method. Runs on elements and free atoms, which many crystals share, are mostly left out too. Machines differ, so like runs' times can differ severalfold. K-points are counted before symmetry."], "measured": [{"quantity": "volume", "value": 9.83, "conditions": "at 298 K", "source": "Arima et al., Journal of the Ceramic Society of Japan, 2023; COD 1572506"}, {"quantity": "a", "value": 9.394, "conditions": "at 298 K", "source": "Arima et al., Journal of the Ceramic Society of Japan, 2023; COD 1572506"}, {"quantity": "b", "value": 5.404, "conditions": "at 298 K", "source": "Arima et al., Journal of the Ceramic Society of Japan, 2023; COD 1572506"}, {"quantity": "c", "value": 4.649, "conditions": "at 298 K", "source": "Arima et al., Journal of the Ceramic Society of Japan, 2023; COD 1572506"}], "calculated": {"learned potentials": [{"method": "MACE-MPA-0 (a learned potential that was trained on PBE), at its own relaxed structure and not DFT's", "program": "UPET 0.3.1; MACE 0.3.16; ASE 3.30", "calculation": "a look by learned potentials", "values": {"volume": 10.24}, "minus_measured": {"volume": 0.41}, "vCPU_hours": 0.48, "longest_run": "The learned potentials MACE-MPA-0, PET-MAD, PET-OMat and PET-OMATPES, relaxation in each (48 atoms): 52 s on 4 vCPUs (AMD EPYC)", "time_is_shared_with": ["PET-MAD", "PET-OMATPES", "PET-OMat"]}, {"method": "PET-MAD (a learned potential that was trained on r²SCAN), at its own relaxed structure and not DFT's", "program": "UPET 0.3.1; MACE 0.3.16; ASE 3.30", "calculation": "a look by learned potentials", "values": {"volume": 9.71}, "minus_measured": {"volume": -0.12}, "vCPU_hours": 0.48, "longest_run": "The learned potentials MACE-MPA-0, PET-MAD, PET-OMat and PET-OMATPES, relaxation in each (48 atoms): 52 s on 4 vCPUs (AMD EPYC)", "time_is_shared_with": ["PET-OMATPES", "PET-OMat", "MACE-MPA-0"]}, {"method": "PET-OMat (a learned potential that was trained on PBE), at its own relaxed structure and not DFT's", "program": "UPET 0.3.1; MACE 0.3.16; ASE 3.30", "calculation": "a look by learned potentials", "values": {"volume": 10.1}, "minus_measured": {"volume": 0.27}, "vCPU_hours": 0.48, "longest_run": "The learned potentials MACE-MPA-0, PET-MAD, PET-OMat and PET-OMATPES, relaxation in each (48 atoms): 52 s on 4 vCPUs (AMD EPYC)", "time_is_shared_with": ["PET-MAD", "PET-OMATPES", "MACE-MPA-0"]}, {"method": "PET-OMATPES (a learned potential that was trained on r²SCAN), at its own relaxed structure and not DFT's", "program": "UPET 0.3.1; MACE 0.3.16; ASE 3.30", "calculation": "a look by learned potentials", "values": {"volume": 9.68}, "minus_measured": {"volume": -0.15}, "vCPU_hours": 0.48, "longest_run": "The learned potentials MACE-MPA-0, PET-MAD, PET-OMat and PET-OMATPES, relaxation in each (48 atoms): 52 s on 4 vCPUs (AMD EPYC)", "time_is_shared_with": ["PET-MAD", "PET-OMat", "MACE-MPA-0"]}], "the local density approximation": [{"method": "LDA", "program": "our DFT code", "values": {"volume": 9.35, "a": 9.227, "b": 5.281, "c": 4.603}, "minus_measured": {"volume": -0.48, "a": -0.167, "b": -0.123, "c": -0.046}, "volume_above_measured_percent": -5.0, "vCPU_hours": 0.089, "longest_run": "Our DFT code, LDA relaxation (12 atoms, 96 k-points, 7 steps): 31 s on 4 vCPUs (AMD EPYC)"}], "GGAs": [{"method": "AM05", "program": "VASP 6.6.1", "values": {"volume": 9.98, "a": 9.426, "b": 5.415, "c": 4.69}, "minus_measured": {"volume": 0.15, "a": 0.032, "b": 0.011, "c": 0.041}, "volume_above_measured_percent": 1.4}, {"method": "BLYP", "program": "our DFT code", "values": {"volume": 10.3, "a": 9.476, "b": 5.46, "c": 4.778}, "minus_measured": {"volume": 0.47, "a": 0.082, "b": 0.056, "c": 0.129}, "volume_above_measured_percent": 4.8, "vCPU_hours": 0.1, "longest_run": "Our DFT code, BLYP relaxation (12 atoms, 96 k-points, 9 steps): 37 s on 4 vCPUs (AMD EPYC)"}, {"method": "PBE", "program": "VASP 6.6.1", "values": {"volume": 10.13, "a": 9.454, "b": 5.437, "c": 4.729}, "minus_measured": {"volume": 0.3, "a": 0.06, "b": 0.033, "c": 0.08}, "volume_above_measured_percent": 3.0}, {"method": "PBE", "program": "our DFT code", "values": {"volume": 10.12, "a": 9.447, "b": 5.432, "c": 4.731}, "minus_measured": {"volume": 0.29, "a": 0.053, "b": 0.028, "c": 0.082}, "volume_above_measured_percent": 2.9, "vCPU_hours": 0.09, "longest_run": "Our DFT code, PBE relaxation (12 atoms, 96 k-points, 7 steps): 45 s on 4 vCPUs (AMD EPYC)"}, {"method": "PBEsol", "program": "our DFT code", "values": {"volume": 9.81, "a": 9.376, "b": 5.379, "c": 4.668}, "minus_measured": {"volume": -0.02, "a": -0.018, "b": -0.025, "c": 0.019}, "volume_above_measured_percent": -0.3, "vCPU_hours": 0.088, "longest_run": "Our DFT code, PBEsol single point (12 atoms, 96 k-points, spin-polarised): 21 s on 4 vCPUs (AMD EPYC)"}, {"method": "PBEsol", "program": "VASP 6.6.1", "values": {"volume": 9.83, "a": 9.386, "b": 5.383, "c": 4.668}, "minus_measured": {"volume": 0.0, "a": -0.008, "b": -0.021, "c": 0.019}, "volume_above_measured_percent": -0.1}, {"method": "revPBE", "program": "our DFT code", "values": {"volume": 10.48, "a": 9.55, "b": 5.507, "c": 4.781}, "minus_measured": {"volume": 0.65, "a": 0.156, "b": 0.103, "c": 0.132}, "volume_above_measured_percent": 6.5, "vCPU_hours": 0.098, "longest_run": "Our DFT code, revPBE relaxation (12 atoms, 96 k-points, 9 steps): 38 s on 4 vCPUs (AMD EPYC)"}, {"method": "RPBE", "program": "our DFT code", "values": {"volume": 10.55, "a": 9.568, "b": 5.517, "c": 4.795}, "minus_measured": {"volume": 0.72, "a": 0.174, "b": 0.113, "c": 0.146}, "volume_above_measured_percent": 7.2, "vCPU_hours": 0.11, "longest_run": "Our DFT code, RPBE relaxation (12 atoms, 96 k-points, 10 steps): 54 s on 4 vCPUs (AMD EPYC)"}], "GGAs with dispersion forces": [{"method": "BEEF-vdW", "program": "VASP 6.6.1", "values": {"volume": 10.12, "a": 9.444, "b": 5.429, "c": 4.738}, "minus_measured": {"volume": 0.29, "a": 0.05, "b": 0.025, "c": 0.089}, "volume_above_measured_percent": 2.9}, {"method": "optB86b-vdW", "program": "VASP 6.6.1", "values": {"volume": 9.9, "a": 9.399, "b": 5.389, "c": 4.689}, "minus_measured": {"volume": 0.07, "a": 0.005, "b": -0.015, "c": 0.04}, "volume_above_measured_percent": 0.6}, {"method": "optB88-vdW", "program": "VASP 6.6.1", "values": {"volume": 9.9, "a": 9.386, "b": 5.384, "c": 4.701}, "minus_measured": {"volume": 0.07, "a": -0.008, "b": -0.02, "c": 0.052}, "volume_above_measured_percent": 0.7}, {"method": "PBE+D3", "program": "our DFT code", "values": {"volume": 9.7, "a": 9.327, "b": 5.349, "c": 4.667}, "minus_measured": {"volume": -0.13, "a": -0.067, "b": -0.055, "c": 0.018}, "volume_above_measured_percent": -1.3, "vCPU_hours": 0.099, "longest_run": "Our DFT code, PBE+D3 relaxation (12 atoms, 96 k-points, 7 steps): 38 s on 4 vCPUs (AMD EPYC)"}, {"method": "rev-vdW-DF2", "program": "VASP 6.6.1", "values": {"volume": 9.91, "a": 9.4, "b": 5.389, "c": 4.696}, "minus_measured": {"volume": 0.08, "a": 0.006, "b": -0.015, "c": 0.047}, "volume_above_measured_percent": 0.8}, {"method": "revPBE+D3", "program": "our DFT code", "values": {"volume": 9.62, "a": 9.304, "b": 5.333, "c": 4.655}, "minus_measured": {"volume": -0.21, "a": -0.09, "b": -0.071, "c": 0.006}, "volume_above_measured_percent": -2.2, "vCPU_hours": 0.086, "longest_run": "Our DFT code, revPBE+D3 relaxation (12 atoms, 96 k-points, 6 steps): 27 s on 4 vCPUs (AMD EPYC)"}, {"method": "rVV10", "program": "VASP 6.6.1", "values": {"volume": 9.97, "a": 9.395, "b": 5.393, "c": 4.723}, "minus_measured": {"volume": 0.14, "a": 0.001, "b": -0.011, "c": 0.074}, "volume_above_measured_percent": 1.4}, {"method": "vdW-DF-cx", "program": "VASP 6.6.1", "values": {"volume": 9.96, "a": 9.439, "b": 5.412, "c": 4.681}, "minus_measured": {"volume": 0.13, "a": 0.045, "b": 0.008, "c": 0.032}, "volume_above_measured_percent": 1.3}, {"method": "vdW-DF2", "program": "VASP 6.6.1", "values": {"volume": 10.24, "a": 9.459, "b": 5.437, "c": 4.778}, "minus_measured": {"volume": 0.41, "a": 0.065, "b": 0.033, "c": 0.129}, "volume_above_measured_percent": 4.1}, {"method": "vdW-DF3-opt2", "program": "VASP 6.6.1", "values": {"volume": 9.83, "a": 9.377, "b": 5.373, "c": 4.685}, "minus_measured": {"volume": 0.0, "a": -0.017, "b": -0.031, "c": 0.036}, "volume_above_measured_percent": 0.0}], "meta-GGAs": [{"method": "LAK", "program": "VASP 6.6.1", "values": {"volume": 9.83, "a": 9.355, "b": 5.379, "c": 4.687}, "minus_measured": {"volume": 0.0, "a": -0.039, "b": -0.025, "c": 0.038}, "volume_above_measured_percent": -0.1}, {"method": "MS2", "program": "VASP 6.6.1", "values": {"volume": 9.71, "a": 9.338, "b": 5.356, "c": 4.66}, "minus_measured": {"volume": -0.12, "a": -0.056, "b": -0.048, "c": 0.011}, "volume_above_measured_percent": -1.2}, {"method": "r²SCAN", "program": "our DFT code", "values": {"volume": 9.75, "a": 9.354, "b": 5.364, "c": 4.665}, "minus_measured": {"volume": -0.08, "a": -0.04, "b": -0.04, "c": 0.016}, "volume_above_measured_percent": -0.8, "vCPU_hours": 0.14, "longest_run": "Our DFT code, r²SCAN single point (12 atoms, 96 k-points, spin-polarised): 43 s on 4 vCPUs (AMD EPYC)"}, {"method": "r²SCAN", "program": "VASP 6.6.1", "values": {"volume": 9.77, "a": 9.36, "b": 5.372, "c": 4.661}, "minus_measured": {"volume": -0.06, "a": -0.034, "b": -0.032, "c": 0.012}, "volume_above_measured_percent": -0.7}, {"method": "r²SCAN", "program": "ABINIT 10.8.3", "values": {"volume": 9.75, "a": 9.359, "b": 5.367, "c": 4.658}, "minus_measured": {"volume": -0.08, "a": -0.035, "b": -0.037, "c": 0.009}, "volume_above_measured_percent": -0.8}, {"method": "r²SCAN+D3", "program": "our DFT code", "values": {"volume": 9.57, "a": 9.297, "b": 5.327, "c": 4.636}, "minus_measured": {"volume": -0.26, "a": -0.097, "b": -0.077, "c": -0.013}, "volume_above_measured_percent": -2.7, "vCPU_hours": 0.15, "longest_run": "Our DFT code, r²SCAN+D3 single point (12 atoms, 96 k-points, spin-polarised): 42 s on 4 vCPUs (AMD EPYC)"}, {"method": "r²SCAN+D4", "program": "our DFT code", "values": {"volume": 9.65, "a": 9.319, "b": 5.342, "c": 4.65}, "minus_measured": {"volume": -0.18, "a": -0.075, "b": -0.062, "c": 0.001}, "volume_above_measured_percent": -1.9, "vCPU_hours": 0.13, "longest_run": "Our DFT code, r²SCAN+D4 single point (12 atoms, 96 k-points, spin-polarised): 42 s on 4 vCPUs (AMD EPYC)"}, {"method": "r²SCAN+rVV10", "program": "our DFT code", "values": {"volume": 9.64, "a": 9.322, "b": 5.342, "c": 4.647}, "minus_measured": {"volume": -0.19, "a": -0.072, "b": -0.062, "c": -0.002}, "volume_above_measured_percent": -1.9, "vCPU_hours": 0.22, "longest_run": "Our DFT code, r²SCAN+rVV10 relaxation (12 atoms, 96 k-points, 6 steps): 80 s on 4 vCPUs (AMD EPYC)"}, {"method": "SCAN", "program": "VASP 6.6.1", "values": {"volume": 9.7, "a": 9.338, "b": 5.356, "c": 4.653}, "minus_measured": {"volume": -0.13, "a": -0.056, "b": -0.048, "c": 0.004}, "volume_above_measured_percent": -1.4}], "hybrid functionals": [{"method": "B3LYP", "program": "our DFT code", "values": {"volume": 9.96, "a": 9.384, "b": 5.398, "c": 4.719}, "minus_measured": {"volume": 0.13, "a": -0.01, "b": -0.006, "c": 0.07}, "volume_above_measured_percent": 1.3, "vCPU_hours": 0.72, "longest_run": "Our DFT code, B3LYP relaxation (12 atoms, 36 k-points, 6 steps): 1.9 min on 16 vCPUs (AMD EPYC)"}, {"method": "HSE06", "program": "our DFT code", "values": {"volume": 9.8, "a": 9.361, "b": 5.377, "c": 4.675}, "minus_measured": {"volume": -0.03, "a": -0.033, "b": -0.027, "c": 0.026}, "volume_above_measured_percent": -0.3, "vCPU_hours": 0.44, "longest_run": "Our DFT code, HSE06 relaxation (12 atoms, 36 k-points, 6 steps): 54 s on 16 vCPUs (AMD EPYC)"}, {"method": "HSE06", "program": "VASP 6.6.1", "values": {"volume": 9.81, "a": 9.365, "b": 5.377, "c": 4.676}, "minus_measured": {"volume": -0.02, "a": -0.029, "b": -0.027, "c": 0.027}, "volume_above_measured_percent": -0.2}, {"method": "HSE06+D3", "program": "our DFT code", "values": {"volume": 9.38, "a": 9.238, "b": 5.292, "c": 4.605}, "minus_measured": {"volume": -0.45, "a": -0.156, "b": -0.112, "c": -0.044}, "volume_above_measured_percent": -4.6, "vCPU_hours": 0.52, "longest_run": "Our DFT code, r²SCAN+rVV10 relaxation (12 atoms, 96 k-points, 6 steps): 80 s on 4 vCPUs (AMD EPYC)"}, {"method": "HSEsol", "program": "our DFT code", "values": {"volume": 9.58, "a": 9.31, "b": 5.336, "c": 4.628}, "minus_measured": {"volume": -0.25, "a": -0.084, "b": -0.068, "c": -0.021}, "volume_above_measured_percent": -2.6, "vCPU_hours": 0.48, "longest_run": "Our DFT code, HSEsol relaxation (12 atoms, 36 k-points, 4 steps): 48 s on 16 vCPUs (Intel Xeon)"}, {"method": "PBE0", "program": "our DFT code", "values": {"volume": 9.8, "a": 9.362, "b": 5.375, "c": 4.673}, "minus_measured": {"volume": -0.03, "a": -0.032, "b": -0.029, "c": 0.024}, "volume_above_measured_percent": -0.4, "vCPU_hours": 0.5, "longest_run": "Our DFT code, PBE0 relaxation (12 atoms, 36 k-points, 6 steps): 67 s on 16 vCPUs (AMD EPYC)"}, {"method": "r²SCAN0", "program": "our DFT code", "values": {"volume": 9.58, "a": 9.307, "b": 5.333, "c": 4.632}, "minus_measured": {"volume": -0.25, "a": -0.087, "b": -0.071, "c": -0.017}, "volume_above_measured_percent": -2.6, "vCPU_hours": 0.39, "longest_run": "Our DFT code, r²SCAN single point (12 atoms, 96 k-points, spin-polarised): 43 s on 4 vCPUs (AMD EPYC)"}, {"method": "r²SCANh", "program": "our DFT code", "values": {"volume": 9.68, "a": 9.334, "b": 5.351, "c": 4.651}, "minus_measured": {"volume": -0.15, "a": -0.06, "b": -0.053, "c": 0.002}, "volume_above_measured_percent": -1.6, "vCPU_hours": 0.38, "longest_run": "Our DFT code, r²SCAN single point (12 atoms, 96 k-points, spin-polarised): 43 s on 4 vCPUs (AMD EPYC)"}]}, "without_a_value": [{"methods": ["revTPSS in VASP"], "why": "Our set-up doesn't run it."}, {"methods": ["r²SCAN-L in VASP"], "why": "Our set-up doesn't run it."}, {"methods": ["OFR2 in VASP"], "why": "Our set-up doesn't run it."}]}